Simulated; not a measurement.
{"formula": "CsGdZnTe3", "space_group": "Cmcm", "property": "cell", "units": {"volume": "Å³ per atom", "a": "Å", "b": "Å", "c": "Å"}, "notes": ["The measured volume is a single paper's, mostly at room temperature, and other papers' can differ from it by 1 or 2%.", "A calculated cell leaves out zero-point and thermal expansion, unless its method names them.", "The starting structure is a measured one from the Crystallography Open Database, with 12 atoms in the primitive cell.", "Each ground state has the lowest of a few collinear magnetic orders, which needn't be the real crystal's.", "A method without structure_from relaxed the crystal itself. Its time sums all of its runs on this crystal, with any search of magnetic orders. A method with structure_from starts from that ground state, whose runs its time leaves out, and so does one with relaxed_again_from, which then relaxes the crystal by its own method. Runs on elements and free atoms, which many crystals share, are mostly left out too. Machines differ, so like runs' times can differ severalfold. K-points are counted before symmetry."], "measured": [{"quantity": "volume", "value": 35.98, "conditions": "at 153 K", "source": "Yao et al., Inorganic Chemistry, 2004; COD 4312032"}, {"quantity": "a", "value": 4.416, "conditions": "at 153 K", "source": "Yao et al., Inorganic Chemistry, 2004; COD 4312032"}, {"quantity": "b", "value": 16.715, "conditions": "at 153 K", "source": "Yao et al., Inorganic Chemistry, 2004; COD 4312032"}, {"quantity": "c", "value": 11.699, "conditions": "at 153 K", "source": "Yao et al., Inorganic Chemistry, 2004; COD 4312032"}], "calculated": {"the local density approximation": [{"method": "LDA", "program": "our DFT code", "values": {"volume": 33.57, "a": 4.313, "b": 16.338, "c": 11.436}, "minus_measured": {"volume": -2.41, "a": -0.103, "b": -0.377, "c": -0.263}, "volume_above_measured_percent": -6.7, "magnetic_order": "antiferromagnetic", "vCPU_hours": 1.6, "longest_run": "Our DFT code, LDA single point with band energies (24 atoms, 72 k-points, bands at 86 k-points, spin-polarised): 2.2 min on 16 vCPUs (AMD EPYC)"}], "GGAs": [{"method": "AM05", "program": "VASP 6.6.1", "values": {"volume": 36.68, "a": 4.397, "b": 17.182, "c": 11.653}, "minus_measured": {"volume": 0.7, "a": -0.019, "b": 0.467, "c": -0.046}, "volume_above_measured_percent": 1.9, "magnetic_order": "antiferromagnetic"}, {"method": "BLYP", "program": "our DFT code", "values": {"volume": 41.57, "a": 4.605, "b": 17.799, "c": 12.174}, "minus_measured": {"volume": 5.59, "a": 0.189, "b": 1.084, "c": 0.475}, "volume_above_measured_percent": 15.5, "magnetic_order": "antiferromagnetic", "vCPU_hours": 1.5, "longest_run": "Our DFT code, BLYP single point (12 atoms, 96 k-points, spin-polarised): 71 s on 4 vCPUs (Intel Xeon)"}, {"method": "PBE", "program": "VASP 6.6.1", "values": {"volume": 38.34, "a": 4.474, "b": 17.351, "c": 11.853}, "minus_measured": {"volume": 2.36, "a": 0.058, "b": 0.636, "c": 0.154}, "volume_above_measured_percent": 6.6, "magnetic_order": "antiferromagnetic"}, {"method": "PBE", "program": "our DFT code", "values": {"volume": 38.2, "a": 4.471, "b": 17.322, "c": 11.839}, "minus_measured": {"volume": 2.22, "a": 0.055, "b": 0.607, "c": 0.14}, "volume_above_measured_percent": 6.2, "magnetic_order": "antiferromagnetic", "vCPU_hours": 1.6, "longest_run": "Our DFT code, PBE single point (24 atoms, 24 k-points, spin-polarised, light settings): 76 s on 4 vCPUs (Intel Xeon)"}, {"method": "PBEsol", "program": "our DFT code", "values": {"volume": 35.35, "a": 4.368, "b": 16.773, "c": 11.581}, "minus_measured": {"volume": -0.63, "a": -0.048, "b": 0.058, "c": -0.118}, "volume_above_measured_percent": -1.8, "magnetic_order": "antiferromagnetic", "vCPU_hours": 1.7, "longest_run": "Our DFT code, PBEsol single point with band energies (24 atoms, 72 k-points, bands at 86 k-points, spin-polarised): 1.9 min on 16 vCPUs (Intel Xeon)"}, {"method": "PBEsol", "program": "VASP 6.6.1", "values": {"volume": 35.38, "a": 4.369, "b": 16.773, "c": 11.587}, "minus_measured": {"volume": -0.6, "a": -0.047, "b": 0.058, "c": -0.112}, "volume_above_measured_percent": -1.7, "magnetic_order": "antiferromagnetic"}, {"method": "revPBE", "program": "our DFT code", "values": {"volume": 40.36, "a": 4.534, "b": 17.808, "c": 11.999}, "minus_measured": {"volume": 4.38, "a": 0.118, "b": 1.093, "c": 0.3}, "volume_above_measured_percent": 12.2, "magnetic_order": "antiferromagnetic", "vCPU_hours": 1.8, "longest_run": "Our DFT code, revPBE single point with band energies (24 atoms, 48 k-points, bands at 80 k-points, spin-polarised): 1.7 min on 16 vCPUs (AMD EPYC)"}, {"method": "RPBE", "program": "our DFT code", "values": {"volume": 41.0, "a": 4.555, "b": 17.919, "c": 12.053}, "minus_measured": {"volume": 5.02, "a": 0.139, "b": 1.204, "c": 0.354}, "volume_above_measured_percent": 13.9, "magnetic_order": "antiferromagnetic", "vCPU_hours": 1.4, "longest_run": "Our DFT code, RPBE single point with band energies (24 atoms, 48 k-points, bands at 80 k-points, spin-polarised): 93 s on 16 vCPUs (AMD EPYC)"}], "GGAs with dispersion forces": [{"method": "BEEF-vdW", "program": "VASP 6.6.1", "values": {"volume": 38.96, "a": 4.516, "b": 17.331, "c": 11.947}, "minus_measured": {"volume": 2.98, "a": 0.1, "b": 0.616, "c": 0.248}, "volume_above_measured_percent": 8.3, "magnetic_order": "antiferromagnetic"}, {"method": "optB86b-vdW", "program": "VASP 6.6.1", "values": {"volume": 35.7, "a": 4.407, "b": 16.639, "c": 11.683}, "minus_measured": {"volume": -0.28, "a": -0.009, "b": -0.076, "c": -0.016}, "volume_above_measured_percent": -0.8, "magnetic_order": "antiferromagnetic"}, {"method": "optB88-vdW", "program": "VASP 6.6.1", "values": {"volume": 36.5, "a": 4.448, "b": 16.72, "c": 11.778}, "minus_measured": {"volume": 0.52, "a": 0.032, "b": 0.005, "c": 0.079}, "volume_above_measured_percent": 1.4, "magnetic_order": "antiferromagnetic"}, {"method": "PBE+D3", "program": "our DFT code", "values": {"volume": 35.36, "a": 4.378, "b": 16.686, "c": 11.618}, "minus_measured": {"volume": -0.62, "a": -0.038, "b": -0.029, "c": -0.081}, "volume_above_measured_percent": -1.7, "magnetic_order": "antiferromagnetic", "vCPU_hours": 1.5, "longest_run": "Our DFT code, PBE+D3 single point with band energies (24 atoms, 72 k-points, bands at 86 k-points, spin-polarised): 90 s on 16 vCPUs (AMD EPYC)"}, {"method": "rev-vdW-DF2", "program": "VASP 6.6.1", "values": {"volume": 35.96, "a": 4.417, "b": 16.691, "c": 11.706}, "minus_measured": {"volume": -0.02, "a": 0.001, "b": -0.024, "c": 0.007}, "volume_above_measured_percent": -0.1, "magnetic_order": "antiferromagnetic"}, {"method": "revPBE+D3", "program": "our DFT code", "values": {"volume": 35.0, "a": 4.349, "b": 16.69, "c": 11.573}, "minus_measured": {"volume": -0.98, "a": -0.067, "b": -0.025, "c": -0.126}, "volume_above_measured_percent": -2.7, "magnetic_order": "antiferromagnetic", "vCPU_hours": 1.5, "longest_run": "Our DFT code, revPBE+D3 single point (24 atoms, 24 k-points, spin-polarised, light settings): 94 s on 4 vCPUs (Intel Xeon)"}, {"method": "rVV10", "program": "VASP 6.6.1", "values": {"volume": 36.8, "a": 4.478, "b": 16.645, "c": 11.848}, "minus_measured": {"volume": 0.82, "a": 0.062, "b": -0.07, "c": 0.149}, "volume_above_measured_percent": 2.3, "magnetic_order": "antiferromagnetic"}, {"method": "vdW-DF-cx", "program": "VASP 6.6.1", "values": {"volume": 35.28, "a": 4.381, "b": 16.63, "c": 11.621}, "minus_measured": {"volume": -0.7, "a": -0.035, "b": -0.085, "c": -0.078}, "volume_above_measured_percent": -1.9, "magnetic_order": "antiferromagnetic"}, {"method": "vdW-DF2", "program": "VASP 6.6.1", "values": {"volume": 40.33, "a": 4.622, "b": 17.194, "c": 12.179}, "minus_measured": {"volume": 4.35, "a": 0.206, "b": 0.479, "c": 0.48}, "volume_above_measured_percent": 12.1, "magnetic_order": "antiferromagnetic"}, {"method": "vdW-DF3-opt2", "program": "VASP 6.6.1", "values": {"volume": 35.62, "a": 4.407, "b": 16.609, "c": 11.68}, "minus_measured": {"volume": -0.36, "a": -0.009, "b": -0.106, "c": -0.019}, "volume_above_measured_percent": -1.0, "magnetic_order": "antiferromagnetic"}], "meta-GGAs": [{"method": "LAK", "program": "VASP 6.6.1", "values": {"volume": 38.76, "a": 4.529, "b": 17.142, "c": 11.983}, "minus_measured": {"volume": 2.78, "a": 0.113, "b": 0.427, "c": 0.284}, "volume_above_measured_percent": 7.7, "magnetic_order": "antiferromagnetic"}, {"method": "r²SCAN", "program": "our DFT code", "values": {"volume": 37.4, "a": 4.449, "b": 17.086, "c": 11.807}, "minus_measured": {"volume": 1.42, "a": 0.033, "b": 0.371, "c": 0.108}, "volume_above_measured_percent": 3.9, "magnetic_order": "antiferromagnetic", "vCPU_hours": 1.6, "longest_run": "Our DFT code, r²SCAN single point (24 atoms, 12 k-points, spin-polarised, light settings): 78 s on 4 vCPUs (Intel Xeon)"}, {"method": "r²SCAN", "program": "VASP 6.6.1", "values": {"volume": 37.39, "a": 4.449, "b": 17.08, "c": 11.81}, "minus_measured": {"volume": 1.41, "a": 0.033, "b": 0.365, "c": 0.111}, "volume_above_measured_percent": 3.9, "magnetic_order": "antiferromagnetic"}, {"method": "r²SCAN", "program": "ABINIT 10.8.3", "values": {"volume": 37.55, "a": 4.452, "b": 17.113, "c": 11.828}, "minus_measured": {"volume": 1.57, "a": 0.036, "b": 0.398, "c": 0.129}, "volume_above_measured_percent": 4.4, "magnetic_order": "antiferromagnetic"}, {"method": "r²SCAN+D3", "program": "our DFT code", "values": {"volume": 36.15, "a": 4.414, "b": 16.771, "c": 11.72}, "minus_measured": {"volume": 0.17, "a": -0.002, "b": 0.056, "c": 0.021}, "volume_above_measured_percent": 0.5, "magnetic_order": "antiferromagnetic", "vCPU_hours": 1.6, "longest_run": "Our DFT code, r²SCAN+D3 single point (24 atoms, 12 k-points, spin-polarised, light settings): 94 s on 4 vCPUs (Intel Xeon)"}, {"method": "r²SCAN+D4", "program": "our DFT code", "values": {"volume": 36.65, "a": 4.428, "b": 16.899, "c": 11.753}, "minus_measured": {"volume": 0.67, "a": 0.012, "b": 0.184, "c": 0.054}, "volume_above_measured_percent": 1.9, "magnetic_order": "antiferromagnetic", "vCPU_hours": 1.7, "longest_run": "Our DFT code, r²SCAN+D4 single point with band energies (24 atoms, 72 k-points, bands at 11 k-points, spin-polarised): 1.8 min on 16 vCPUs (Intel Xeon)"}, {"method": "r²SCAN+rVV10", "program": "our DFT code", "values": {"volume": 36.0, "a": 4.413, "b": 16.711, "c": 11.714}, "minus_measured": {"volume": 0.02, "a": -0.003, "b": -0.004, "c": 0.015}, "volume_above_measured_percent": 0.0, "magnetic_order": "antiferromagnetic", "vCPU_hours": 1.6, "longest_run": "Our DFT code, r²SCAN+rVV10 single point with band energies (24 atoms, 72 k-points, bands at 54 k-points, spin-polarised): 58 s on 16 vCPUs (AMD EPYC)"}], "hybrid functionals": [{"method": "B3LYP", "program": "our DFT code", "values": {"volume": 40.37, "a": 4.569, "b": 17.554, "c": 12.08}, "minus_measured": {"volume": 4.39, "a": 0.153, "b": 0.839, "c": 0.381}, "volume_above_measured_percent": 12.2, "magnetic_order": "antiferromagnetic", "vCPU_hours": 18, "longest_run": "Our DFT code, B3LYP single point (24 atoms, 8 k-points, spin-polarised): 14 min on 32 vCPUs (Intel Xeon)"}, {"method": "HSE06", "program": "our DFT code", "values": {"volume": 37.83, "a": 4.47, "b": 17.16, "c": 11.837}, "minus_measured": {"volume": 1.85, "a": 0.054, "b": 0.445, "c": 0.138}, "volume_above_measured_percent": 5.1, "magnetic_order": "antiferromagnetic", "vCPU_hours": 14, "longest_run": "Our DFT code, HSE06 single point (24 atoms, 8 k-points, spin-polarised): 9.6 min on 32 vCPUs (Intel Xeon)"}, {"method": "HSE06+D3", "program": "our DFT code", "values": {"volume": 34.07, "a": 4.359, "b": 16.223, "c": 11.562}, "minus_measured": {"volume": -1.91, "a": -0.057, "b": -0.492, "c": -0.137}, "volume_above_measured_percent": -5.3, "magnetic_order": "antiferromagnetic", "vCPU_hours": 14, "longest_run": "Our DFT code, HSE06 single point (24 atoms, 8 k-points, spin-polarised): 6.6 min on 32 vCPUs (AMD EPYC)"}, {"method": "HSEsol", "program": "our DFT code", "values": {"volume": 35.89, "a": 4.405, "b": 16.752, "c": 11.676}, "minus_measured": {"volume": -0.09, "a": -0.011, "b": 0.037, "c": -0.023}, "volume_above_measured_percent": -0.2, "magnetic_order": "antiferromagnetic", "vCPU_hours": 94, "longest_run": "Our DFT code, HSEsol relaxation (24 atoms, 8 k-points, spin-polarised, 7 steps): 2.2 h on 32 vCPUs (Intel Xeon)"}, {"method": "PBE0", "program": "our DFT code", "values": {"volume": 37.78, "a": 4.466, "b": 17.157, "c": 11.831}, "minus_measured": {"volume": 1.8, "a": 0.05, "b": 0.442, "c": 0.132}, "volume_above_measured_percent": 5.0, "magnetic_order": "antiferromagnetic", "vCPU_hours": 12, "longest_run": "Our DFT code, PBE0 single point (24 atoms, 8 k-points, spin-polarised): 9.2 min on 32 vCPUs (AMD EPYC)"}, {"method": "r²SCAN0", "program": "our DFT code", "values": {"volume": 37.39, "a": 4.458, "b": 17.009, "c": 11.832}, "minus_measured": {"volume": 1.41, "a": 0.042, "b": 0.294, "c": 0.133}, "volume_above_measured_percent": 3.9, "magnetic_order": "antiferromagnetic", "vCPU_hours": 11, "longest_run": "Our DFT code, r²SCAN0 single point (24 atoms, 8 k-points, spin-polarised): 9.0 min on 32 vCPUs (AMD EPYC)"}, {"method": "r²SCANh", "program": "our DFT code", "values": {"volume": 37.42, "a": 4.461, "b": 17.017, "c": 11.83}, "minus_measured": {"volume": 1.44, "a": 0.045, "b": 0.302, "c": 0.131}, "volume_above_measured_percent": 4.0, "magnetic_order": "antiferromagnetic", "vCPU_hours": 17, "longest_run": "Our DFT code, r²SCANh single point (24 atoms, 8 k-points, spin-polarised): 13 min on 32 vCPUs (Intel Xeon)"}]}, "without_a_value": [{"methods": ["SCAN in VASP"], "why": "Our set-up doesn't run it."}, {"methods": ["revTPSS in VASP"], "why": "Our set-up doesn't run it."}, {"methods": ["MS2 in VASP"], "why": "Our set-up doesn't run it."}, {"methods": ["r²SCAN-L in VASP"], "why": "Our set-up doesn't run it."}, {"methods": ["OFR2 in VASP"], "why": "Our set-up doesn't run it."}]}